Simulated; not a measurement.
{"formula": "Fe2O3", "space_group": "R-3c", "property": "formation and cohesive energy", "units": {"formation energy": "eV per atom", "cohesive energy": "eV per atom"}, "notes": ["A measured enthalpy of formation is usually for about 298 K, and from the elements in their standard states. It includes zero-point motion and the heat that the compound and its elements take up from 0 K, which a calculated formation energy leaves out.", "The measured volume is a single paper's, mostly at room temperature, and other papers' can differ from it by 1 or 2%.", "The starting structure is a measured one from the Crystallography Open Database, with 10 atoms in the primitive cell.", "The ground states with a U are in r²SCAN+U (U = 2.5 eV on Fe) and PBE+U (U = 3.5 eV on Fe).", "Each ground state has the lowest of a few collinear magnetic orders, which needn't be the real crystal's.", "A method without structure_from relaxed the crystal itself. Its time sums all of its runs on this crystal, with any search of magnetic orders. A method with structure_from starts from that ground state, whose runs its time leaves out, and so does one with relaxed_again_from, which then relaxes the crystal by its own method. Runs on elements and free atoms, which many crystals share, are mostly left out too. Machines differ, so like runs' times can differ severalfold. K-points are counted before symmetry."], "measured": [{"quantity": "enthalpy of formation", "value": -1.707, "conditions": "at room temperature, taken here to be of the form with space group R-3c", "source": "quoted by Friedrich et al., arXiv:1811.08952, 2018"}, {"quantity": "cohesive energy", "value": 4.98, "conditions": "as an enthalpy, which we made from the first enthalpy of formation above and the elements' measured enthalpies of atomisation at 298 K", "source": "for the elements, McBride et al., NASA Glenn Coefficients for Calculating Thermodynamic Properties of Individual Species, 2002; Cox et al., CODATA Key Values for Thermodynamics, 1989", "remark": "Vibrations, and the free atoms' spin–orbit coupling, usually put such a value below the cohesive energy that is calculated without them, most of all with light or with heavy elements."}], "calculated": {"the local density approximation": [{"method": "LDA", "program": "our DFT code", "notes": ["The ground state's runs didn't search the filling of the open d or f shell, so a state of lower energy, perhaps with a gap, may have been missed.", "Its PAW files were made for PBE, and in tests two programs' LDA formation energies typically differed by 0.01 eV per atom, and by 0.02 in oxides."], "values": {"formation energy": -1.536}, "minus_measured": {"formation energy": 0.171}, "volume_above_measured_percent": -19.0, "magnetic_order": "antiferromagnetic, undecided", "vCPU_hours": 1.6, "longest_run": "Our DFT code, LDA single point (20 atoms, 200 k-points, spin-polarised, light settings): 3.0 min on 4 vCPUs (Intel Xeon)"}], "GGAs": [{"method": "BLYP", "program": "our DFT code", "values": {"formation energy": -1.39}, "minus_measured": {"formation energy": 0.317}, "volume_above_measured_percent": 3.1, "magnetic_order": "antiferromagnetic, undecided", "vCPU_hours": 1.2, "longest_run": "Our DFT code, BLYP relaxation (40 atoms, 108 k-points, spin-polarised, 10 steps): 77 s on 16 vCPUs (Intel Xeon)"}, {"method": "PBE", "program": "our DFT code", "values": {"formation energy": -1.277}, "minus_measured": {"formation energy": 0.43}, "volume_above_measured_percent": -0.3, "magnetic_order": "antiferromagnetic, undecided", "vCPU_hours": 0.96, "longest_run": "Our DFT code, PBE relaxation (20 atoms, 210 k-points, spin-polarised, 7 steps): 35 s on 16 vCPUs (Intel Xeon)"}, {"method": "PBEsol", "program": "our DFT code", "values": {"formation energy": -1.309}, "minus_measured": {"formation energy": 0.398}, "volume_above_measured_percent": -5.3, "magnetic_order": "antiferromagnetic, undecided", "vCPU_hours": 1.2, "longest_run": "Our DFT code, PBEsol single point (10 atoms, 6×6×6 k-mesh, spin-polarised, light settings): 57 s on 4 vCPUs (Intel Xeon)", "notes_on_the_results": {"notes": ["Its formation energy is from hcp Fe (space group P6_3/mmc, antiferromagnetic in PBEsol, unlike the real metal; PBEsol puts this form 37 meV per atom lower than bcc Fe) and O₂ molecules."]}}, {"method": "revPBE", "program": "our DFT code", "values": {"formation energy": -1.161}, "minus_measured": {"formation energy": 0.546}, "volume_above_measured_percent": 2.4, "magnetic_order": "antiferromagnetic", "vCPU_hours": 1.0, "longest_run": "Our DFT code, revPBE single point (10 atoms, 6×6×6 k-mesh, spin-polarised, light settings): 1.7 min on 4 vCPUs (Intel Xeon)"}, {"method": "RPBE", "program": "our DFT code", "values": {"formation energy": -1.162}, "minus_measured": {"formation energy": 0.545}, "volume_above_measured_percent": 3.4, "magnetic_order": "antiferromagnetic", "vCPU_hours": 0.97, "longest_run": "Our DFT code, RPBE single point (10 atoms, 6×6×6 k-mesh, spin-polarised, light settings): 1.7 min on 4 vCPUs (Intel Xeon)"}], "GGAs with dispersion forces": [{"method": "BEEF-vdW", "program": "VASP 6.6.1", "values": {"formation energy": -1.33}, "minus_measured": {"formation energy": 0.377}, "volume_above_measured_percent": 2.3, "magnetic_order": "antiferromagnetic"}, {"method": "optB88-vdW", "program": "VASP 6.6.1", "values": {"formation energy": -1.516}, "minus_measured": {"formation energy": 0.191}, "volume_above_measured_percent": -1.5, "magnetic_order": "antiferromagnetic, undecided"}, {"method": "PBE+D3", "program": "our DFT code", "values": {"formation energy": -1.299}, "minus_measured": {"formation energy": 0.408}, "volume_above_measured_percent": -1.8, "magnetic_order": "antiferromagnetic, undecided", "vCPU_hours": 1.5, "longest_run": "Our DFT code, PBE+D3 relaxation (40 atoms, 126 k-points, spin-polarised, 8 steps): 2.5 min on 16 vCPUs (Intel Xeon)"}, {"method": "rev-vdW-DF2", "program": "VASP 6.6.1", "values": {"formation energy": -1.426}, "minus_measured": {"formation energy": 0.281}, "volume_above_measured_percent": -2.6, "magnetic_order": "antiferromagnetic, undecided"}, {"method": "revPBE+D3", "program": "our DFT code", "values": {"formation energy": -1.209}, "minus_measured": {"formation energy": 0.498}, "volume_above_measured_percent": -0.8, "magnetic_order": "antiferromagnetic, undecided", "vCPU_hours": 1.5, "longest_run": "Our DFT code, revPBE+D3 relaxation (40 atoms, 126 k-points, spin-polarised, 8 steps): 1.7 min on 16 vCPUs (Intel Xeon)"}, {"method": "rVV10", "program": "VASP 6.6.1", "values": {"formation energy": -1.449}, "minus_measured": {"formation energy": 0.258}, "volume_above_measured_percent": 0.7, "magnetic_order": "antiferromagnetic, undecided"}, {"method": "vdW-DF-cx", "program": "VASP 6.6.1", "values": {"formation energy": -1.386}, "minus_measured": {"formation energy": 0.321}, "volume_above_measured_percent": -3.8, "magnetic_order": "antiferromagnetic, undecided"}, {"method": "vdW-DF2", "program": "VASP 6.6.1", "values": {"formation energy": -1.571}, "minus_measured": {"formation energy": 0.136}, "volume_above_measured_percent": 5.6, "magnetic_order": "antiferromagnetic, undecided"}, {"method": "vdW-DF3-opt2", "program": "VASP 6.6.1", "values": {"formation energy": -1.456}, "minus_measured": {"formation energy": 0.251}, "volume_above_measured_percent": -3.2, "magnetic_order": "antiferromagnetic, undecided"}], "meta-GGAs": [{"method": "LAK", "program": "VASP 6.6.1", "values": {"formation energy": -1.85}, "minus_measured": {"formation energy": -0.143}, "volume_above_measured_percent": 2.0, "magnetic_order": "antiferromagnetic"}, {"method": "MS2", "program": "VASP 6.6.1", "values": {"formation energy": -1.622}, "minus_measured": {"formation energy": 0.085}, "volume_above_measured_percent": -12.6, "magnetic_order": "ferromagnetic, undecided"}, {"method": "revTPSS", "program": "VASP 6.6.1", "notes": ["In our tests this functional took one or more elements, which it isn't run on, to energies that seem too low by over 0.1 eV per atom. A compound could do the same."], "values": {"formation energy": -1.289}, "minus_measured": {"formation energy": 0.418}, "volume_above_measured_percent": -1.1, "magnetic_order": "antiferromagnetic"}, {"method": "r²SCAN", "program": "our DFT code", "values": {"formation energy": -1.688, "cohesive energy": 5.26}, "minus_measured": {"formation energy": 0.019, "cohesive energy": 0.28}, "volume_above_measured_percent": -1.0, "magnetic_order": "antiferromagnetic", "vCPU_hours": 0.31, "longest_run": "Our DFT code, r²SCAN relaxation (10 atoms, 6×6×6 k-mesh, spin-polarised, 6 steps): 24 s on 4 vCPUs (AMD EPYC)"}, {"method": "r²SCAN", "program": "VASP 6.6.1", "values": {"formation energy": -1.7, "cohesive energy": 5.25}, "minus_measured": {"formation energy": 0.007, "cohesive energy": 0.27}, "volume_above_measured_percent": -1.2, "magnetic_order": "antiferromagnetic"}, {"method": "r²SCAN+D3", "program": "our DFT code", "values": {"formation energy": -1.702}, "minus_measured": {"formation energy": 0.005}, "volume_above_measured_percent": -1.6, "magnetic_order": "antiferromagnetic", "vCPU_hours": 0.39, "longest_run": "Our DFT code, r²SCAN+D3 single point (10 atoms, 8×8×8 k-mesh, spin-polarised): 24 s on 4 vCPUs (Intel Xeon)"}, {"method": "r²SCAN+D4", "program": "our DFT code", "values": {"formation energy": -1.749}, "minus_measured": {"formation energy": -0.042}, "volume_above_measured_percent": -1.7, "magnetic_order": "antiferromagnetic", "vCPU_hours": 0.37, "longest_run": "Our DFT code, r²SCAN+D4 single point (10 atoms, 8×8×8 k-mesh, spin-polarised): 24 s on 4 vCPUs (Intel Xeon)"}, {"method": "r²SCAN+rVV10", "program": "our DFT code", "values": {"formation energy": -1.734, "cohesive energy": 5.41}, "minus_measured": {"formation energy": -0.027, "cohesive energy": 0.43}, "volume_above_measured_percent": -1.8, "magnetic_order": "antiferromagnetic", "vCPU_hours": 0.51, "longest_run": "Our DFT code, r²SCAN+rVV10 single point (10 atoms, 432 k-points, spin-polarised): 19 s on 4 vCPUs (Intel Xeon)"}], "functionals with a Hubbard U": [{"method": "PBE+U", "program": "our DFT code", "is_fitted_to_such_measurements": true, "notes": ["The reference energies of O₂, F₂, Cl₂ and each metal with a U, and most values of U, were fitted to measured formation enthalpies, which may have included this crystal's."], "values": {"formation energy": -1.654}, "minus_measured": {"formation energy": 0.053}, "volume_above_measured_percent": 3.9, "magnetic_order": "antiferromagnetic", "vCPU_hours": 0.31, "longest_run": "Our DFT code, PBE+U relaxation (10 atoms, 6×6×6 k-mesh, spin-polarised, 6 steps): 20 s on 4 vCPUs (Intel Xeon)"}, {"method": "r²SCAN+U", "program": "our DFT code", "is_fitted_to_such_measurements": true, "notes": ["The reference energies of O₂, F₂, Cl₂ and each metal with a U, and most values of U, were fitted to measured formation enthalpies, which may have included this crystal's."], "values": {"formation energy": -1.703}, "minus_measured": {"formation energy": 0.004}, "volume_above_measured_percent": 0.8, "magnetic_order": "antiferromagnetic", "vCPU_hours": 0.26, "longest_run": "Our DFT code, r²SCAN+U single point with band energies (10 atoms, 432 k-points, bands at 94 k-points, spin-polarised): 25 s on 4 vCPUs (Intel Xeon 6975P-C)"}], "hybrid functionals": [{"method": "B3LYP", "program": "our DFT code", "values": {"formation energy": -1.781}, "minus_measured": {"formation energy": -0.074}, "volume_above_measured_percent": 2.2, "magnetic_order": "antiferromagnetic", "vCPU_hours": 1.5, "longest_run": "Our DFT code, B3LYP relaxation (10 atoms, 4×4×4 k-mesh, spin-polarised, 5 steps): 63 s on 16 vCPUs (Intel Xeon)"}, {"method": "HSE06", "program": "our DFT code", "values": {"formation energy": -1.757}, "minus_measured": {"formation energy": -0.05}, "volume_above_measured_percent": -0.3, "magnetic_order": "antiferromagnetic", "vCPU_hours": 1.3, "longest_run": "Our DFT code, HSE06 relaxation (10 atoms, 4×4×4 k-mesh, spin-polarised, 5 steps): 56 s on 16 vCPUs (AMD EPYC)"}, {"method": "HSE06+D3", "program": "our DFT code", "values": {"formation energy": -1.766}, "minus_measured": {"formation energy": -0.059}, "volume_above_measured_percent": -1.6, "magnetic_order": "antiferromagnetic", "vCPU_hours": 1.7, "longest_run": "Our DFT code, HSE06+D3 single point (10 atoms, 4×4×4 k-mesh, spin-polarised): 82 s on 16 vCPUs (Intel Xeon)"}, {"method": "HSEsol", "program": "our DFT code", "values": {"formation energy": -1.8}, "minus_measured": {"formation energy": -0.093}, "volume_above_measured_percent": -2.8, "magnetic_order": "antiferromagnetic", "vCPU_hours": 2.5, "longest_run": "Our DFT code, HSEsol relaxation (10 atoms, 4×4×4 k-mesh, spin-polarised, 6 steps): 3.3 min on 16 vCPUs (AMD EPYC)"}, {"method": "PBE0", "program": "our DFT code", "values": {"formation energy": -1.766}, "minus_measured": {"formation energy": -0.059}, "volume_above_measured_percent": -0.3, "magnetic_order": "antiferromagnetic", "vCPU_hours": 1.3, "longest_run": "Our DFT code, PBE0 single point (10 atoms, 4×4×4 k-mesh, spin-polarised): 46 s on 16 vCPUs (Intel Xeon)"}, {"method": "r²SCAN0", "program": "our DFT code", "values": {"formation energy": -2.064}, "minus_measured": {"formation energy": -0.357}, "volume_above_measured_percent": -1.4, "magnetic_order": "antiferromagnetic", "vCPU_hours": 1.5, "longest_run": "Our DFT code, r²SCAN0 relaxation (10 atoms, 4×4×4 k-mesh, spin-polarised, 5 steps): 82 s on 16 vCPUs (Intel Xeon)"}, {"method": "r²SCANh", "program": "our DFT code", "values": {"formation energy": -1.832}, "minus_measured": {"formation energy": -0.125}, "volume_above_measured_percent": -1.0, "magnetic_order": "antiferromagnetic", "vCPU_hours": 1.1, "longest_run": "Our DFT code, r²SCANh relaxation (10 atoms, 4×4×4 k-mesh, spin-polarised, 5 steps): 41 s on 16 vCPUs (Intel Xeon)"}]}, "without_a_value": [{"methods": ["AM05 in VASP"], "why": "It ran, and gave no value of this that we count. Its report says: Elemental O couldn't be calculated in AM05, so there is no formation energy."}, {"methods": ["optB86b-vdW in VASP"], "why": "It ran, and gave no value of this that we count. Its report says: Elemental Fe couldn't be calculated in optB86b-vdW, so there is no formation energy."}, {"methods": ["SCAN in VASP"], "why": "Our set-up doesn't run it."}, {"methods": ["OFR2 in VASP"], "why": "Our set-up doesn't run it."}]}